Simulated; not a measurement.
{"formula": "TiCo", "space_group": "Pm-3m", "property": "formation and cohesive energy", "units": {"formation energy": "eV per atom", "cohesive energy": "eV per atom"}, "notes": ["A measured enthalpy of formation is usually for about 298 K, and from the elements in their standard states. It includes zero-point motion and the heat that the compound and its elements take up from 0 K, which a calculated formation energy leaves out.", "The starting structure is a calculated one from the Materials Project, with 2 atoms in the primitive cell.", "Each ground state has the lowest of a few collinear magnetic orders, which needn't be the real crystal's.", "A method without structure_from relaxed the crystal itself. Its time sums all of its runs on this crystal, with any search of magnetic orders. A method with structure_from starts from that ground state, whose runs its time leaves out, and so does one with relaxed_again_from, which then relaxes the crystal by its own method. Runs on elements and free atoms, which many crystals share, are mostly left out too. Machines differ, so like runs' times can differ severalfold. K-points are counted before symmetry."], "measured": [{"quantity": "enthalpy of formation", "value": -0.428, "conditions": "by direct synthesis calorimetry, taken here to be of the form with space group Pm-3m", "source": "Guo and Kleppa, Journal of Alloys and Compounds, 1998"}, {"quantity": "cohesive energy", "value": 5.1, "conditions": "as an enthalpy, which we made from the first enthalpy of formation above and the elements' measured enthalpies of atomisation at 298 K", "source": "for the elements, Cox et al., CODATA Key Values for Thermodynamics, 1989; McBride et al., NASA Glenn Coefficients for Calculating Thermodynamic Properties of Individual Species, 2002", "remark": "Vibrations, and the free atoms' spin–orbit coupling, usually put such a value below the cohesive energy that is calculated without them, most of all with light or with heavy elements."}], "calculated": {"learned potentials": [{"method": "MACE-MPA-0 (a learned potential that was trained on PBE), at its own relaxed structure and not DFT's", "program": "UPET 0.3.1; MACE 0.3.16; ASE 3.30", "values": {"formation energy": -0.385}, "minus_measured": {"formation energy": 0.043}, "vCPU_hours": 0.3, "longest_run": "The learned potentials MACE-MPA-0, PET-MAD, PET-OMat and PET-OMATPES, relaxation in each (2 atoms): 41 s on 4 vCPUs (AMD EPYC)", "time_is_shared_with": ["PET-OMATPES", "PET-OMat"]}, {"method": "PET-OMat (a learned potential that was trained on PBE), at its own relaxed structure and not DFT's", "program": "UPET 0.3.1; MACE 0.3.16; ASE 3.30", "values": {"formation energy": -0.396}, "minus_measured": {"formation energy": 0.032}, "vCPU_hours": 0.3, "longest_run": "The learned potentials MACE-MPA-0, PET-MAD, PET-OMat and PET-OMATPES, relaxation in each (2 atoms): 41 s on 4 vCPUs (AMD EPYC)", "time_is_shared_with": ["PET-OMATPES", "MACE-MPA-0"]}, {"method": "PET-OMATPES (a learned potential that was trained on r²SCAN), at its own relaxed structure and not DFT's", "program": "UPET 0.3.1; MACE 0.3.16; ASE 3.30", "notes": ["In our tests against r²SCAN, PET-OMATPES's formation energies were typically 0.1 eV too low for each Co (with a scatter of 0.1)."], "values": {"formation energy": -0.421}, "minus_measured": {"formation energy": 0.007}, "vCPU_hours": 0.3, "longest_run": "The learned potentials MACE-MPA-0, PET-MAD, PET-OMat and PET-OMATPES, relaxation in each (2 atoms): 41 s on 4 vCPUs (AMD EPYC)", "time_is_shared_with": ["PET-OMat", "MACE-MPA-0"]}], "the local density approximation": [{"method": "LDA", "program": "our DFT code", "notes": ["Its PAW files were made for PBE, and in tests two programs' LDA formation energies typically differed by 0.01 eV per atom, and by 0.02 in oxides."], "values": {"formation energy": -0.436}, "minus_measured": {"formation energy": -0.008}, "magnetic_order": "none", "vCPU_hours": 0.087, "longest_run": "Our DFT code, LDA single point (4 atoms, 1,000 k-points, spin-polarised, light settings): 10 s on 4 vCPUs (Intel Xeon)"}], "GGAs": [{"method": "AM05", "program": "VASP 6.6.1", "values": {"formation energy": -0.388}, "minus_measured": {"formation energy": 0.04}, "magnetic_order": "none"}, {"method": "BLYP", "program": "our DFT code", "values": {"formation energy": -0.422}, "minus_measured": {"formation energy": 0.006}, "magnetic_order": "ferromagnetic", "vCPU_hours": 0.31, "longest_run": "Our DFT code, BLYP relaxation (2 atoms, 8,192 k-points, spin-polarised, 4 steps): 25 s on 4 vCPUs (Intel Xeon)"}, {"method": "PBE", "program": "VASP 6.6.1", "values": {"formation energy": -0.405}, "minus_measured": {"formation energy": 0.023}, "magnetic_order": "ferromagnetic"}, {"method": "PBE", "program": "our DFT code", "values": {"formation energy": -0.402}, "minus_measured": {"formation energy": 0.026}, "magnetic_order": "ferromagnetic", "vCPU_hours": 0.46, "longest_run": "Our DFT code, PBE single point (8 atoms, 2,048 k-points, spin-polarised): 40 s on 4 vCPUs (Intel Xeon)"}, {"method": "PBEsol", "program": "our DFT code", "values": {"formation energy": -0.404}, "minus_measured": {"formation energy": 0.024}, "magnetic_order": "ferromagnetic, undecided", "vCPU_hours": 0.39, "longest_run": "Our DFT code, PBEsol single point (8 atoms, 2,048 k-points, spin-polarised): 49 s on 4 vCPUs (Intel Xeon)"}, {"method": "revPBE", "program": "our DFT code", "values": {"formation energy": -0.391}, "minus_measured": {"formation energy": 0.037}, "magnetic_order": "ferromagnetic", "vCPU_hours": 0.34, "longest_run": "Our DFT code, revPBE relaxation (2 atoms, 8,192 k-points, spin-polarised, 4 steps): 21 s on 4 vCPUs (Intel Xeon)"}, {"method": "RPBE", "program": "our DFT code", "values": {"formation energy": -0.386}, "minus_measured": {"formation energy": 0.042}, "magnetic_order": "ferromagnetic", "vCPU_hours": 0.29, "longest_run": "Our DFT code, RPBE single point (8 atoms, 512 k-points, spin-polarised, light settings): 21 s on 4 vCPUs (Intel Xeon)"}], "GGAs with dispersion forces": [{"method": "BEEF-vdW", "program": "VASP 6.6.1", "values": {"formation energy": -0.387}, "minus_measured": {"formation energy": 0.041}, "magnetic_order": "ferromagnetic"}, {"method": "optB86b-vdW", "program": "VASP 6.6.1", "values": {"formation energy": -0.409}, "minus_measured": {"formation energy": 0.019}, "magnetic_order": "ferromagnetic"}, {"method": "optB88-vdW", "program": "VASP 6.6.1", "values": {"formation energy": -0.429}, "minus_measured": {"formation energy": -0.001}, "magnetic_order": "antiferromagnetic, undecided"}, {"method": "PBE+D3", "program": "our DFT code", "values": {"formation energy": -0.424}, "minus_measured": {"formation energy": 0.004}, "magnetic_order": "ferromagnetic, undecided", "vCPU_hours": 0.34, "longest_run": "Our DFT code, PBE+D3 single point (8 atoms, 2,048 k-points, spin-polarised): 52 s on 4 vCPUs (Intel Xeon)"}, {"method": "rev-vdW-DF2", "program": "VASP 6.6.1", "values": {"formation energy": -0.413}, "minus_measured": {"formation energy": 0.015}, "magnetic_order": "ferromagnetic"}, {"method": "revPBE+D3", "program": "our DFT code", "values": {"formation energy": -0.436}, "minus_measured": {"formation energy": -0.008}, "magnetic_order": "ferromagnetic", "vCPU_hours": 0.33, "longest_run": "Our DFT code, revPBE+D3 single point (8 atoms, 2,048 k-points, spin-polarised): 38 s on 4 vCPUs (Intel Xeon)"}, {"method": "rVV10", "program": "VASP 6.6.1", "values": {"formation energy": -0.421}, "minus_measured": {"formation energy": 0.007}, "magnetic_order": "ferromagnetic"}, {"method": "vdW-DF-cx", "program": "VASP 6.6.1", "values": {"formation energy": -0.407}, "minus_measured": {"formation energy": 0.021}, "magnetic_order": "ferromagnetic"}, {"method": "vdW-DF2", "program": "VASP 6.6.1", "values": {"formation energy": -0.43}, "minus_measured": {"formation energy": -0.002}, "magnetic_order": "ferromagnetic"}, {"method": "vdW-DF3-opt2", "program": "VASP 6.6.1", "values": {"formation energy": -0.416}, "minus_measured": {"formation energy": 0.012}, "magnetic_order": "ferromagnetic"}, {"method": "BEEF-vdW, with its ensemble's spread", "program": "VASP 6.6.1", "relaxed_again_from": "r²SCAN", "magnetic_order_of_its_ground_state": "ferromagnetic", "uncertainty_of_the_calculation": {"formation energy": 0.04}, "values": {"formation energy": -0.387}, "minus_measured": {"formation energy": 0.041}}], "meta-GGAs": [{"method": "LAK", "program": "VASP 6.6.1", "values": {"formation energy": -0.344}, "minus_measured": {"formation energy": 0.084}, "magnetic_order": "ferromagnetic", "notes_on_the_results": {"notes": ["Its formation energy is from ω-Ti (space group P6/mmm, ferrimagnetic in LAK, unlike the real metal; LAK puts this form 16 meV per atom lower than hcp Ti) and ferromagnetic fcc Co (space group Fm-3m; LAK puts this form 66 meV per atom lower than hcp Co)."]}}, {"method": "MS2", "program": "VASP 6.6.1", "notes": ["In our tests on magnetic metals, MS2's runs in VASP on one structure settled in states up to 0.17 eV per atom apart."], "values": {"formation energy": -0.483}, "minus_measured": {"formation energy": -0.055}, "magnetic_order": "ferromagnetic", "notes_on_the_results": {"notes": ["Its formation energy is from hcp Ti (space group P6_3/mmc) and ferromagnetic fcc Co (space group Fm-3m, not its usual form)."]}}, {"method": "revTPSS", "program": "VASP 6.6.1", "notes": ["In our tests this functional took one or more elements, which it isn't run on, to energies that seem too low by over 0.1 eV per atom. A compound could do the same."], "values": {"formation energy": -0.414}, "minus_measured": {"formation energy": 0.014}, "magnetic_order": "ferromagnetic"}, {"method": "r²SCAN", "program": "our DFT code", "notes": ["Its formation energy is from ω-Ti (space group P6/mmm, lower in r²SCAN than its usual form) and ferromagnetic fcc Co (space group Fm-3m, lower in r²SCAN than its usual form)."], "values": {"formation energy": -0.408, "cohesive energy": 5.11}, "minus_measured": {"formation energy": 0.02, "cohesive energy": 0.01}, "magnetic_order": "ferromagnetic", "vCPU_hours": 0.36, "longest_run": "Our DFT code, r²SCAN relaxation (4 atoms, 810 k-points, spin-polarised, 6 steps): 23 s on 4 vCPUs (Intel Xeon)"}, {"method": "r²SCAN", "program": "VASP 6.6.1", "notes": ["Its formation energy is from ω-Ti (space group P6/mmm, lower in r²SCAN than its usual form) and ferromagnetic fcc Co (space group Fm-3m, lower in r²SCAN than its usual form)."], "values": {"formation energy": -0.411, "cohesive energy": 5.1}, "minus_measured": {"formation energy": 0.017, "cohesive energy": 0.0}, "magnetic_order": "ferromagnetic"}, {"method": "r²SCAN", "program": "ABINIT 10.8.3", "notes": ["Its formation energy is from ω-Ti (space group P6/mmm, lower in r²SCAN than its usual form) and ferromagnetic fcc Co (space group Fm-3m, lower in r²SCAN than its usual form)."], "values": {"formation energy": -0.407}, "minus_measured": {"formation energy": 0.021}, "magnetic_order": "ferromagnetic"}, {"method": "r²SCAN+D3", "program": "our DFT code", "values": {"formation energy": -0.418}, "minus_measured": {"formation energy": 0.01}, "magnetic_order": "ferromagnetic", "vCPU_hours": 0.4, "longest_run": "Our DFT code, r²SCAN+D3 single point (8 atoms, 512 k-points, spin-polarised, light settings): 27 s on 4 vCPUs (Intel Xeon)"}, {"method": "r²SCAN+D4", "program": "our DFT code", "values": {"formation energy": -0.404}, "minus_measured": {"formation energy": 0.024}, "magnetic_order": "ferromagnetic", "vCPU_hours": 0.4, "longest_run": "Our DFT code, r²SCAN+D4 single point (8 atoms, 512 k-points, spin-polarised, light settings): 26 s on 4 vCPUs (Intel Xeon)"}, {"method": "r²SCAN+rVV10", "program": "our DFT code", "values": {"formation energy": -0.409, "cohesive energy": 5.36}, "minus_measured": {"formation energy": 0.019, "cohesive energy": 0.26}, "magnetic_order": "ferromagnetic", "vCPU_hours": 0.49, "longest_run": "Our DFT code, r²SCAN+rVV10 single point (8 atoms, 512 k-points, spin-polarised, light settings): 21 s on 4 vCPUs (Intel Xeon)", "notes_on_the_results": {"notes": ["Its formation energy is from ω-Ti (space group P6/mmm, lower in r²SCAN+rVV10 than its usual form) and ferromagnetic fcc Co (space group Fm-3m, lower in r²SCAN+rVV10 than its usual form)."]}}], "hybrid functionals": [{"method": "HSE06", "program": "our DFT code", "values": {"formation energy": -0.46}, "minus_measured": {"formation energy": -0.032}, "magnetic_order": "ferrimagnetic", "vCPU_hours": 10, "longest_run": "Our DFT code, HSE06 relaxation (4 atoms, 1,024 k-points, spin-polarised, 4 steps): 15 min on 16 vCPUs (Intel Xeon)", "notes_on_the_results": {"notes": ["Its formation energy is from ω-Ti (space group P6/mmm, ferrimagnetic in the lowest state that our search found in HSE06, unlike the real metal; HSE06 puts this form 38 meV per atom lower than hcp Ti) and ferromagnetic fcc Co (space group Fm-3m; HSE06 puts this form 146 meV per atom lower than hcp Co)."]}}, {"method": "HSE06+D3", "program": "our DFT code", "values": {"formation energy": -0.481}, "minus_measured": {"formation energy": -0.053}, "magnetic_order": "ferromagnetic", "vCPU_hours": 12, "longest_run": "Our DFT code, HSE06+D3 relaxation (4 atoms, 1,024 k-points, spin-polarised, 5 steps): 15 min on 16 vCPUs (Intel Xeon)", "notes_on_the_results": {"notes": ["Its formation energy is from ω-Ti (space group P6/mmm, ferrimagnetic in the lowest state that our search found in HSE06+D3, unlike the real metal; HSE06+D3 puts this form 37 meV per atom lower than hcp Ti) and ferromagnetic fcc Co (space group Fm-3m; HSE06+D3 puts this form 180 meV per atom lower than hcp Co)."]}}, {"method": "HSEsol", "program": "our DFT code", "values": {"formation energy": -0.462}, "minus_measured": {"formation energy": -0.034}, "magnetic_order": "ferromagnetic", "vCPU_hours": 13, "longest_run": "Our DFT code, HSEsol relaxation (4 atoms, 1,024 k-points, spin-polarised, 5 steps): 14 min on 16 vCPUs (Intel Xeon)", "notes_on_the_results": {"notes": ["Its formation energy is from ω-Ti (space group P6/mmm, ferrimagnetic in the lowest state that our search found in HSEsol, unlike the real metal; HSEsol puts this form 27 meV per atom lower than hcp Ti) and ferromagnetic fcc Co (space group Fm-3m; HSEsol puts this form 172 meV per atom lower than hcp Co)."]}}, {"method": "r²SCAN0", "program": "our DFT code", "values": {"formation energy": -0.495}, "minus_measured": {"formation energy": -0.067}, "magnetic_order": "ferrimagnetic", "vCPU_hours": 26, "longest_run": "Our DFT code, r²SCAN0 relaxation (4 atoms, 1,024 k-points, spin-polarised, 5 steps): 59 min on 16 vCPUs (Intel Xeon)", "notes_on_the_results": {"notes": ["Its formation energy is from ω-Ti (space group P6/mmm, ferrimagnetic in the lowest state that our search found in r²SCAN0, unlike the real metal; r²SCAN0 puts this form 99 meV per atom lower than hcp Ti) and hcp Co (space group P6_3/mmc, antiferromagnetic in the lowest state that our search found in r²SCAN0, unlike the real metal)."]}}, {"method": "r²SCANh", "program": "our DFT code", "values": {"formation energy": -0.436}, "minus_measured": {"formation energy": -0.008}, "magnetic_order": "ferromagnetic", "vCPU_hours": 13, "longest_run": "Our DFT code, r²SCANh relaxation (4 atoms, 1,024 k-points, spin-polarised, 4 steps): 16 min on 16 vCPUs (Intel Xeon)", "notes_on_the_results": {"notes": ["Its formation energy is from ω-Ti (space group P6/mmm, ferrimagnetic in the lowest state that our search found in r²SCANh, unlike the real metal; r²SCANh puts this form 41 meV per atom lower than hcp Ti) and ferromagnetic fcc Co (space group Fm-3m; r²SCANh puts this form 136 meV per atom lower than hcp Co)."]}}], "the RPA": [{"method": "RPA", "program": "VASP 6.6.1", "structure_from": "r²SCAN", "magnetic_order_of_its_ground_state": "ferromagnetic", "qualified_as": {"formation energy": "from hcp Ti and ferromagnetic hcp Co"}, "uncertainty_of_the_calculation": {"formation energy": 0.05, "cohesive energy": 0.43}, "notes": ["In our two tests on magnetic alloys the RPA was no surer than r²SCAN: both came within 0.02 eV per atom of CoPt's measured formation enthalpy, and bound FePt about 0.1 too strongly.", "The RPA's orbitals, r²SCAN's and not PBEsol's, were chosen here partly because they matched measured energies and volumes slightly better, in tests that may have included this crystal."], "values": {"formation energy": -0.31, "cohesive energy": 4.72}, "minus_measured": {"formation energy": 0.12, "cohesive energy": -0.38}}]}, "without_a_value": [{"methods": ["SCAN in VASP"], "why": "Our set-up doesn't run it."}, {"methods": ["PBEsol in VASP"], "why": "It gave no result. The structure did not settle into a minimum."}, {"methods": ["PBE+U in our DFT code"], "why": "Our set-up doesn't run it: PBE+U's Hubbard U and elements' energies were fitted to oxides, and don't hold in an alloy."}, {"methods": ["r²SCAN-L in VASP"], "why": "It gave no result. The electrons did not reach self-consistency."}, {"methods": ["AFQMC on cohesion, on r²SCAN in our DFT code"], "why": "Our set-up doesn't run it: As it's set up here, AFQMC walks closed shells at one k-point, so it takes only an insulator without moments, and this crystal isn't one."}, {"methods": ["diffusion Monte Carlo on cohesion, on r²SCAN in our DFT code"], "why": "Our set-up doesn't run it: As it's set up here, diffusion Monte Carlo takes only an insulator without moments, and this crystal isn't one."}]}